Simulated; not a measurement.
{"formula": "Li3BO3", "space_group": "P2_1/c", "property": "cell", "units": {"volume": "Å³ per atom", "a": "Å", "b": "Å", "c": "Å", "β": "degrees"}, "notes": ["The measured volume is a single paper's, mostly at room temperature, and other papers' can differ from it by 1 or 2%.", "A calculated cell leaves out zero-point and thermal expansion, unless its method names them.", "The starting structure is a measured one from the Crystallography Open Database, with 28 atoms in the primitive cell.", "The measured cell has been carried to the calculated one's setting, which needn't be its paper's.", "A method without structure_from relaxed the crystal itself. Its time sums all of its runs on this crystal, with any search of magnetic orders. A method with structure_from starts from that ground state, whose runs its time leaves out, and so does one with relaxed_again_from, which then relaxes the crystal by its own method. Runs on elements and free atoms, which many crystals share, are mostly left out too. Machines differ, so like runs' times can differ severalfold. K-points are counted before symmetry."], "measured": [{"quantity": "volume", "value": 8.74, "conditions": "at an unlisted temperature", "source": "Stewner, Acta Crystallographica B 27, 904, 1971; COD 2106065"}, {"quantity": "a", "value": 3.265, "conditions": "at an unlisted temperature", "source": "Stewner, Acta Crystallographica B 27, 904, 1971; COD 2106065"}, {"quantity": "b", "value": 9.18, "conditions": "at an unlisted temperature", "source": "Stewner, Acta Crystallographica B 27, 904, 1971; COD 2106065"}, {"quantity": "c", "value": 8.316, "conditions": "at an unlisted temperature", "source": "Stewner, Acta Crystallographica B 27, 904, 1971; COD 2106065"}, {"quantity": "β", "value": 101.05, "conditions": "at an unlisted temperature", "source": "Stewner, Acta Crystallographica B 27, 904, 1971; COD 2106065"}], "calculated": {"the local density approximation": [{"method": "LDA", "program": "dft", "values": {"volume": 8.17, "a": 3.161, "b": 9.034, "c": 8.15, "β": 100.6}, "minus_measured": {"volume": -0.57, "a": -0.104, "b": -0.146, "c": -0.166, "β": -0.45}, "volume_above_measured_percent": -6.5, "vCPU_hours": 0.14, "longest_run": "LDA single point (28 atoms, 48 k-points, spin-polarised): 20 s on 4 vCPUs (Intel Xeon)"}], "GGAs": [{"method": "BLYP", "program": "dft", "values": {"volume": 9.06, "a": 3.322, "b": 9.245, "c": 8.446, "β": 101.9}, "minus_measured": {"volume": 0.32, "a": 0.057, "b": 0.065, "c": 0.13, "β": 0.85}, "volume_above_measured_percent": 3.7, "vCPU_hours": 0.13, "longest_run": "BLYP single point (28 atoms, 48 k-points, spin-polarised): 22 s on 4 vCPUs (Intel Xeon)"}, {"method": "PBE", "program": "dft", "values": {"volume": 8.91, "a": 3.298, "b": 9.216, "c": 8.379, "β": 101.48}, "minus_measured": {"volume": 0.17, "a": 0.033, "b": 0.036, "c": 0.063, "β": 0.43}, "volume_above_measured_percent": 2.0, "vCPU_hours": 0.21, "longest_run": "PBE single point (28 atoms, 168 k-points): 20 s on 16 vCPUs (AMD EPYC)"}, {"method": "PBEsol", "program": "dft", "values": {"volume": 8.62, "a": 3.243, "b": 9.157, "c": 8.281, "β": 100.97}, "minus_measured": {"volume": -0.12, "a": -0.022, "b": -0.023, "c": -0.035, "β": -0.08}, "volume_above_measured_percent": -1.3, "vCPU_hours": 0.14, "longest_run": "PBEsol single point (28 atoms, 48 k-points, spin-polarised): 23 s on 4 vCPUs (Intel Xeon)"}, {"method": "revPBE", "program": "dft", "values": {"volume": 9.27, "a": 3.362, "b": 9.301, "c": 8.478, "β": 101.79}, "minus_measured": {"volume": 0.53, "a": 0.097, "b": 0.121, "c": 0.162, "β": 0.74}, "volume_above_measured_percent": 6.1, "vCPU_hours": 0.22, "longest_run": "revPBE single point (28 atoms, 48 k-points, spin-polarised): 22 s on 4 vCPUs (Intel Xeon)"}, {"method": "RPBE", "program": "dft", "values": {"volume": 9.34, "a": 3.375, "b": 9.315, "c": 8.5, "β": 101.88}, "minus_measured": {"volume": 0.6, "a": 0.11, "b": 0.135, "c": 0.184, "β": 0.83}, "volume_above_measured_percent": 6.9, "vCPU_hours": 0.19, "longest_run": "RPBE single point (28 atoms, 48 k-points, spin-polarised): 22 s on 4 vCPUs (Intel Xeon)"}], "GGAs with dispersion forces": [{"method": "PBE+D3", "program": "dft", "values": {"volume": 8.49, "a": 3.214, "b": 9.119, "c": 8.263, "β": 100.85}, "minus_measured": {"volume": -0.25, "a": -0.051, "b": -0.061, "c": -0.053, "β": -0.2}, "volume_above_measured_percent": -2.8, "vCPU_hours": 0.14, "longest_run": "PBE+D3 single point (28 atoms, 48 k-points, spin-polarised): 22 s on 4 vCPUs (Intel Xeon)"}, {"method": "revPBE+D3", "program": "dft", "values": {"volume": 8.39, "a": 3.185, "b": 9.109, "c": 8.238, "β": 100.47}, "minus_measured": {"volume": -0.35, "a": -0.08, "b": -0.071, "c": -0.078, "β": -0.58}, "volume_above_measured_percent": -3.9, "vCPU_hours": 0.16, "longest_run": "revPBE+D3 single point (28 atoms, 48 k-points, spin-polarised): 22 s on 4 vCPUs (Intel Xeon)"}], "meta-GGAs": [{"method": "r²SCAN", "program": "dft", "values": {"volume": 8.59, "a": 3.24, "b": 9.143, "c": 8.272, "β": 101}, "minus_measured": {"volume": -0.15, "a": -0.025, "b": -0.037, "c": -0.044, "β": -0.05}, "volume_above_measured_percent": -1.7, "vCPU_hours": 0.19, "longest_run": "r²SCAN single point (28 atoms, 180 k-points): 14 s on 16 vCPUs (Intel Xeon)"}, {"method": "r²SCAN+D3", "program": "dft", "values": {"volume": 8.41, "a": 3.205, "b": 9.096, "c": 8.22, "β": 100.73}, "minus_measured": {"volume": -0.33, "a": -0.06, "b": -0.084, "c": -0.096, "β": -0.32}, "volume_above_measured_percent": -3.8, "vCPU_hours": 0.18, "longest_run": "r²SCAN+D3 single point with band energies (28 atoms, 48 k-points, bands at 15 k-points): 18 s on 4 vCPUs (Intel Xeon)"}, {"method": "r²SCAN+D4", "program": "dft", "values": {"volume": 8.51, "a": 3.226, "b": 9.118, "c": 8.247, "β": 100.9}, "minus_measured": {"volume": -0.23, "a": -0.039, "b": -0.062, "c": -0.069, "β": -0.15}, "volume_above_measured_percent": -2.6, "vCPU_hours": 0.17, "longest_run": "r²SCAN+D4 single point (28 atoms, 180 k-points): 10 s on 16 vCPUs (AMD EPYC)"}, {"method": "r²SCAN+rVV10", "program": "dft", "values": {"volume": 8.5, "a": 3.22, "b": 9.125, "c": 8.248, "β": 100.81}, "minus_measured": {"volume": -0.24, "a": -0.045, "b": -0.055, "c": -0.068, "β": -0.24}, "volume_above_measured_percent": -2.7, "vCPU_hours": 0.18, "longest_run": "r²SCAN+rVV10 single point with band energies (28 atoms, 48 k-points, bands at 15 k-points): 11 s on 16 vCPUs (Intel Xeon)"}], "hybrid functionals": [{"method": "B3LYP", "program": "dft", "values": {"volume": 8.75, "a": 3.275, "b": 9.152, "c": 8.35, "β": 101.7}, "minus_measured": {"volume": 0.01, "a": 0.01, "b": -0.028, "c": 0.034, "β": 0.65}, "volume_above_measured_percent": 0.2, "vCPU_hours": 0.43, "longest_run": "B3LYP relaxation (28 atoms, 20 k-points, 6 steps): 21 s on 16 vCPUs (AMD EPYC)"}, {"method": "HSE06", "program": "dft", "values": {"volume": 8.62, "a": 3.254, "b": 9.127, "c": 8.288, "β": 101.31}, "minus_measured": {"volume": -0.12, "a": -0.011, "b": -0.053, "c": -0.028, "β": 0.26}, "volume_above_measured_percent": -1.3, "vCPU_hours": 0.74, "longest_run": "HSE06 relaxation (28 atoms, 20 k-points, 5 steps): 90 s on 16 vCPUs (Intel Xeon)"}, {"method": "HSE06+D3", "program": "dft", "values": {"volume": 8.2, "a": 3.168, "b": 9.03, "c": 8.169, "β": 100.64}, "minus_measured": {"volume": -0.54, "a": -0.097, "b": -0.15, "c": -0.147, "β": -0.41}, "volume_above_measured_percent": -6.1, "vCPU_hours": 0.43, "longest_run": "HSE06+D3 relaxation (28 atoms, 20 k-points, 6 steps): 31 s on 16 vCPUs (AMD EPYC)"}, {"method": "HSEsol", "program": "dft", "values": {"volume": 8.42, "a": 3.213, "b": 9.087, "c": 8.22, "β": 100.93}, "minus_measured": {"volume": -0.32, "a": -0.052, "b": -0.093, "c": -0.096, "β": -0.12}, "volume_above_measured_percent": -3.7, "vCPU_hours": 1.0, "longest_run": "HSEsol relaxation (28 atoms, 20 k-points, 6 steps): 2.1 min on 16 vCPUs (AMD EPYC)"}, {"method": "PBE0", "program": "dft", "values": {"volume": 8.62, "a": 3.252, "b": 9.129, "c": 8.287, "β": 101.28}, "minus_measured": {"volume": -0.12, "a": -0.013, "b": -0.051, "c": -0.029, "β": 0.23}, "volume_above_measured_percent": -1.4, "vCPU_hours": 0.62, "longest_run": "PBE0 relaxation (28 atoms, 20 k-points, 5 steps): 67 s on 16 vCPUs (Intel Xeon)"}, {"method": "r²SCAN0", "program": "dft", "values": {"volume": 8.43, "a": 3.218, "b": 9.087, "c": 8.223, "β": 100.97}, "minus_measured": {"volume": -0.31, "a": -0.047, "b": -0.093, "c": -0.093, "β": -0.08}, "volume_above_measured_percent": -3.5, "vCPU_hours": 0.54, "longest_run": "r²SCAN0 relaxation (28 atoms, 20 k-points, 6 steps): 44 s on 16 vCPUs (AMD EPYC)"}, {"method": "r²SCANh", "program": "dft", "values": {"volume": 8.52, "a": 3.231, "b": 9.119, "c": 8.251, "β": 100.98}, "minus_measured": {"volume": -0.22, "a": -0.034, "b": -0.061, "c": -0.065, "β": -0.07}, "volume_above_measured_percent": -2.4, "vCPU_hours": 0.47, "longest_run": "r²SCANh relaxation (28 atoms, 20 k-points, 5 steps): 34 s on 16 vCPUs (AMD EPYC)"}]}}